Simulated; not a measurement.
{"formula": "Mn4Nb2O9", "space_group": "P-3c1", "property": "magnetic order and moments", "units": {}, "notes": ["A real order can be non-collinear, or repeat over a longer distance than any of the few arrangements that are calculated.", "A calculated order is given here only by its sort, so an antiferromagnetic one may have another pattern than the measured one.", "The measured volume is a single paper's, mostly at room temperature, and other papers' can differ from it by 1 or 2%.", "The starting structure is a measured one from the Crystallography Open Database, with 30 atoms in the primitive cell.", "The ground states with a U are in r²SCAN+U (U = 1.7 eV on Mn) and PBE+U (U = 3.9 eV on Mn).", "Each ground state has the lowest of a few collinear magnetic orders, which needn't be the real crystal's.", "A method without structure_from relaxed the crystal itself. Its time sums all of its runs on this crystal, with any search of magnetic orders. A method with structure_from starts from that ground state, whose runs its time leaves out, and so does one with relaxed_again_from, which then relaxes the crystal by its own method. Runs on elements and free atoms, which many crystals share, are mostly left out too. Machines differ, so like runs' times can differ severalfold. K-points are counted before symmetry."], "caution": "Some of these results are doubtful; see the notes after them.", "measured": [{"quantity": "magnetic order", "value": "antiferromagnetic", "conditions": "down to 3 K, by magnetometry, on a single crystal", "source": "Cao et al., 2017"}], "calculated": {"the local density approximation": [{"method": "LDA, among collinear orders", "program": "dft", "values": {"magnetic order": "antiferromagnetic"}, "volume_above_measured_percent": -9.0, "vCPU_hours": 2.2, "longest_run": "LDA single point (30 atoms, 50 k-points, spin-polarised, light settings): 38 s on 4 vCPUs (Intel Xeon)"}], "GGAs": [{"method": "BLYP, among collinear orders", "program": "dft", "values": {"magnetic order": "antiferromagnetic"}, "volume_above_measured_percent": 3.0, "vCPU_hours": 2.4, "longest_run": "BLYP single point with band energies (30 atoms, 144 k-points, bands at 12 k-points, spin-polarised): 46 s on 16 vCPUs (Intel Xeon)"}, {"method": "PBE, among collinear orders", "program": "dft", "values": {"magnetic order": "antiferromagnetic"}, "volume_above_measured_percent": -0.4, "vCPU_hours": 2.4, "longest_run": "PBE single point (60 atoms, 36 k-points, spin-polarised, light settings): 45 s on 16 vCPUs (AMD EPYC)"}, {"method": "PBEsol, among collinear orders", "program": "dft", "values": {"magnetic order": "antiferromagnetic"}, "volume_above_measured_percent": -4.9, "vCPU_hours": 2.1, "longest_run": "PBEsol single point (30 atoms, 50 k-points, spin-polarised, light settings): 35 s on 4 vCPUs (Intel Xeon)"}, {"method": "revPBE, among collinear orders", "program": "dft", "values": {"magnetic order": "antiferromagnetic"}, "volume_above_measured_percent": 2.3, "vCPU_hours": 2.5, "longest_run": "revPBE single point (60 atoms, 36 k-points, spin-polarised, light settings): 50 s on 16 vCPUs (Intel Xeon)"}, {"method": "RPBE, among collinear orders", "program": "dft", "values": {"magnetic order": "antiferromagnetic"}, "volume_above_measured_percent": 3.3, "vCPU_hours": 1.9, "longest_run": "RPBE single point (30 atoms, 36 k-points, spin-polarised, light settings): 33 s on 4 vCPUs (Intel Xeon)"}], "GGAs with dispersion forces": [{"method": "PBE+D3, among collinear orders", "program": "dft", "caution": "Some of these results are doubtful; see the notes after them.", "values": {"magnetic order": "antiferromagnetic"}, "volume_above_measured_percent": -1.3, "vCPU_hours": 2.3, "longest_run": "PBE+D3 single point with band energies (30 atoms, 144 k-points, bands at 11 k-points, spin-polarised): 38 s on 16 vCPUs (AMD EPYC)"}, {"method": "revPBE+D3, among collinear orders", "program": "dft", "caution": "Some of these results are doubtful; see the notes after them.", "values": {"magnetic order": "antiferromagnetic"}, "volume_above_measured_percent": -1.4, "vCPU_hours": 2.7, "longest_run": "revPBE+D3 single point with band energies (30 atoms, 144 k-points, bands at 48 k-points, spin-polarised): 98 s on 16 vCPUs (AMD EPYC)"}], "meta-GGAs": [{"method": "r²SCAN+D3, among collinear orders", "program": "dft", "caution": "Some of these results are doubtful; see the notes after them.", "values": {"magnetic order": "antiferromagnetic"}, "volume_above_measured_percent": -1.5, "vCPU_hours": 2.4, "longest_run": "r²SCAN+D3 single point with band energies (30 atoms, 144 k-points, bands at 48 k-points, spin-polarised): 47 s on 16 vCPUs (AMD EPYC)"}, {"method": "r²SCAN+D4, among collinear orders", "program": "dft", "values": {"magnetic order": "antiferromagnetic"}, "volume_above_measured_percent": -2.5, "vCPU_hours": 2.7, "longest_run": "r²SCAN+D4 relaxation (30 atoms, 36 k-points, spin-polarised, 6 steps): 44 s on 16 vCPUs (AMD EPYC)"}, {"method": "r²SCAN+rVV10, among collinear orders", "program": "dft", "values": {"magnetic order": "antiferromagnetic"}, "volume_above_measured_percent": -2.7, "vCPU_hours": 2.9, "longest_run": "r²SCAN+rVV10 single point with band energies (30 atoms, 144 k-points, bands at 48 k-points, spin-polarised): 42 s on 16 vCPUs (AMD EPYC)"}, {"method": "r²SCAN, among collinear orders", "program": "dft", "values": {"magnetic order": "antiferromagnetic"}, "volume_above_measured_percent": -1.8, "vCPU_hours": 2.7, "longest_run": "r²SCAN single point with band energies (30 atoms, 144 k-points, bands at 48 k-points, spin-polarised): 88 s on 16 vCPUs (AMD EPYC)"}], "functionals with a Hubbard U": [{"method": "PBE+U, among collinear orders", "program": "dft", "values": {"magnetic order": "antiferromagnetic"}, "volume_above_measured_percent": 3.5, "vCPU_hours": 1.9, "longest_run": "PBE+U single point (30 atoms, 36 k-points, spin-polarised, light settings): 33 s on 4 vCPUs (Intel Xeon)"}, {"method": "r²SCAN+U, among collinear orders", "program": "dft", "values": {"magnetic order": "antiferromagnetic"}, "volume_above_measured_percent": -0.3, "vCPU_hours": 3.0, "longest_run": "r²SCAN+U single point with band energies (30 atoms, 144 k-points, bands at 48 k-points, spin-polarised): 47 s on 16 vCPUs (AMD EPYC)"}], "hybrid functionals": [{"method": "B3LYP, among a few collinear orders from r²SCAN's search", "program": "dft", "values": {"magnetic order": "antiferromagnetic"}, "volume_above_measured_percent": 1.8, "vCPU_hours": 19, "longest_run": "B3LYP relaxation (30 atoms, 36 k-points, spin-polarised, 7 steps): 12 min on 32 vCPUs (Intel Xeon)"}, {"method": "HSE06+D3, among a few collinear orders from r²SCAN's search", "program": "dft", "caution": "Some of these results are doubtful; see the notes after them.", "values": {"magnetic order": "antiferromagnetic"}, "volume_above_measured_percent": -3.0, "vCPU_hours": 18, "longest_run": "HSE06+D3 relaxation (30 atoms, 36 k-points, spin-polarised, 15 steps): 5.3 min on 32 vCPUs (Intel Xeon)"}, {"method": "HSE06, among a few collinear orders from r²SCAN's search", "program": "dft", "values": {"magnetic order": "antiferromagnetic"}, "volume_above_measured_percent": -0.8, "vCPU_hours": 12, "longest_run": "HSE06 relaxation (30 atoms, 36 k-points, spin-polarised, 6 steps): 4.6 min on 32 vCPUs (Intel Xeon)"}, {"method": "HSEsol, among a few collinear orders from r²SCAN's search", "program": "dft", "values": {"magnetic order": "antiferromagnetic"}, "volume_above_measured_percent": -3.5, "vCPU_hours": 27, "longest_run": "HSEsol relaxation (30 atoms, 36 k-points, spin-polarised, 7 steps): 20 min on 32 vCPUs (Intel Xeon)"}, {"method": "PBE0, among a few collinear orders from r²SCAN's search", "program": "dft", "values": {"magnetic order": "antiferromagnetic"}, "volume_above_measured_percent": -0.8, "vCPU_hours": 13, "longest_run": "PBE0 relaxation (30 atoms, 36 k-points, spin-polarised, 6 steps): 5.2 min on 32 vCPUs (Intel Xeon)"}, {"method": "r²SCAN0, among a few collinear orders from r²SCAN's search", "program": "dft", "values": {"magnetic order": "antiferromagnetic"}, "volume_above_measured_percent": -1.8, "vCPU_hours": 12, "longest_run": "r²SCAN0 single point (30 atoms, 36 k-points, spin-polarised): 4.5 min on 32 vCPUs (Intel Xeon)"}, {"method": "r²SCANh, among a few collinear orders from r²SCAN's search", "program": "dft", "values": {"magnetic order": "antiferromagnetic"}, "volume_above_measured_percent": -1.6, "vCPU_hours": 10, "longest_run": "r²SCANh single point (30 atoms, 36 k-points, spin-polarised): 3.4 min on 32 vCPUs (Intel Xeon)"}]}, "notes_on_the_results": {"notes_on_several_methods": [{"methods": ["PBE+D3, among collinear orders", "revPBE+D3, among collinear orders", "r²SCAN+D3, among collinear orders", "HSE06+D3, among a few collinear orders from r²SCAN's search"], "note": "D3's coefficients change steeply with this crystal's size, which may have given it a false cell, energy, modulus or magnetic order."}]}}